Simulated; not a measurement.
{"formula": "Fe2SiO4", "space_group": "Pnma", "property": "magnetic order and moments", "units": {}, "notes": ["A real order can be non-collinear, or repeat over a longer distance than any of the few arrangements that are calculated.", "A calculated order is given here only by its sort, so an antiferromagnetic one may have another pattern than the measured one.", "The measured volume is a single paper's, mostly at room temperature, and other papers' can differ from it by 1 or 2%.", "The starting structure is a measured one from the Crystallography Open Database, with 28 atoms in the primitive cell.", "The ground states with a U are in r²SCAN+U (U = 2.5 eV on Fe) and PBE+U (U = 3.5 eV on Fe).", "Each ground state has the lowest of a few collinear magnetic orders, which needn't be the real crystal's.", "A method without structure_from relaxed the crystal itself. Its time sums all of its runs on this crystal, with any search of magnetic orders. A method with structure_from starts from that ground state, whose runs its time leaves out, and so does one with relaxed_again_from, which then relaxes the crystal by its own method. Runs on elements and free atoms, which many crystals share, are mostly left out too. Machines differ, so like runs' times can differ severalfold. K-points are counted before symmetry."], "notes_on_several_methods": [{"methods": ["LDA, among collinear orders", "AM05, among collinear orders", "BLYP, among collinear orders", "PBE, among collinear orders", "PBEsol, among collinear orders", "BEEF-vdW, among collinear orders", "optB86b-vdW, among collinear orders", "optB88-vdW, among collinear orders", "PBE+D3, among collinear orders", "rev-vdW-DF2, among collinear orders", "revPBE+D3, among collinear orders", "rVV10, among collinear orders", "vdW-DF-cx, among collinear orders", "vdW-DF2, among collinear orders", "vdW-DF3-opt2, among collinear orders"], "note": "The ground state's runs didn't search the filling of the open d or f shell, so a state of lower energy, perhaps with a gap, may have been missed."}], "caution": "Some of these results are doubtful; see the notes after them.", "measured": [{"quantity": "magnetic order", "value": "antiferromagnetic", "conditions": "at low temperature", "source": "quoted by Draine, arXiv:astro-ph/9603053, 1996"}], "calculated": {"the local density approximation": [{"method": "LDA, among collinear orders", "program": "our DFT code", "values": {"magnetic order": "antiferromagnetic"}, "volume_above_measured_percent": -10.1, "vCPU_hours": 10, "longest_run": "Our DFT code, LDA relaxation (28 atoms, 144 k-points, spin-polarised, 13 steps): 5.0 min on 16 vCPUs (AMD EPYC)"}], "GGAs": [{"method": "AM05, among collinear orders", "program": "VASP 6.6.1", "values": {"magnetic order": "antiferromagnetic"}, "volume_above_measured_percent": -5.6}, {"method": "BLYP, among collinear orders", "program": "our DFT code", "qualified_as": {"magnetic order": "undecided"}, "caution": "Some of these results are doubtful; see the notes after them.", "values": {"magnetic order": "ferrimagnetic"}, "volume_above_measured_percent": 4.1, "vCPU_hours": 13, "longest_run": "Our DFT code, BLYP relaxation (28 atoms, 120 k-points, spin-polarised, 6 steps): 6.0 min on 16 vCPUs (Intel Xeon)", "notes_on_the_results": {"notes": ["The order that is lowest in the list ends 2.5 meV per Fe above this one. It seems to lack the change of structure that this one has. So that difference may be no coupling of the spins, and the pattern of the opposed spins is in doubt."]}}, {"method": "PBE, among collinear orders", "program": "our DFT code", "values": {"magnetic order": "antiferromagnetic"}, "volume_above_measured_percent": 0.0, "vCPU_hours": 18, "longest_run": "Our DFT code, PBE single point with band energies (28 atoms, 280 k-points, bands at 240 k-points, spin-polarised): 6.1 min on 16 vCPUs (Intel Xeon)"}, {"method": "PBEsol, among collinear orders", "program": "our DFT code", "values": {"magnetic order": "antiferromagnetic"}, "volume_above_measured_percent": -5.8, "vCPU_hours": 19, "longest_run": "Our DFT code, PBEsol relaxation (28 atoms, 144 k-points, spin-polarised, 10 steps): 12 min on 16 vCPUs (Intel Xeon)"}, {"method": "revPBE, among collinear orders", "program": "our DFT code", "values": {"magnetic order": "antiferromagnetic"}, "volume_above_measured_percent": 3.0, "vCPU_hours": 16, "longest_run": "Our DFT code, revPBE relaxation (28 atoms, 120 k-points, spin-polarised, 12 steps): 6.6 min on 16 vCPUs (AMD EPYC)"}, {"method": "RPBE, among collinear orders", "program": "our DFT code", "values": {"magnetic order": "antiferromagnetic"}, "volume_above_measured_percent": 4.1, "vCPU_hours": 15, "longest_run": "Our DFT code, RPBE relaxation (28 atoms, 120 k-points, spin-polarised, 9 steps): 5.3 min on 16 vCPUs (AMD EPYC)"}], "GGAs with dispersion forces": [{"method": "BEEF-vdW, among collinear orders", "program": "VASP 6.6.1", "qualified_as": {"magnetic order": "undecided"}, "values": {"magnetic order": "antiferromagnetic"}, "volume_above_measured_percent": 2.9}, {"method": "optB86b-vdW, among collinear orders", "program": "VASP 6.6.1", "values": {"magnetic order": "antiferromagnetic"}, "volume_above_measured_percent": -2.9}, {"method": "optB88-vdW, among collinear orders", "program": "VASP 6.6.1", "values": {"magnetic order": "antiferromagnetic"}, "volume_above_measured_percent": -1.4}, {"method": "PBE+D3, among collinear orders", "program": "our DFT code", "caution": "Some of these results are doubtful; see the notes after them.", "values": {"magnetic order": "antiferromagnetic"}, "volume_above_measured_percent": -0.8, "vCPU_hours": 27, "longest_run": "Our DFT code, PBE+D3 relaxation (28 atoms, 120 k-points, spin-polarised, 20 steps): 22 min on 16 vCPUs (Intel Xeon)"}, {"method": "rev-vdW-DF2, among collinear orders", "program": "VASP 6.6.1", "values": {"magnetic order": "antiferromagnetic"}, "volume_above_measured_percent": -2.7}, {"method": "revPBE+D3, among collinear orders", "program": "our DFT code", "caution": "Some of these results are doubtful; see the notes after them.", "values": {"magnetic order": "antiferromagnetic"}, "volume_above_measured_percent": -0.6, "vCPU_hours": 26, "longest_run": "Our DFT code, revPBE+D3 relaxation (28 atoms, 120 k-points, spin-polarised, 21 steps): 20 min on 16 vCPUs (Intel Xeon)"}, {"method": "rVV10, among collinear orders", "program": "VASP 6.6.1", "values": {"magnetic order": "antiferromagnetic"}, "volume_above_measured_percent": 0.6}, {"method": "vdW-DF-cx, among collinear orders", "program": "VASP 6.6.1", "values": {"magnetic order": "antiferromagnetic"}, "volume_above_measured_percent": -4.2}, {"method": "vdW-DF2, among collinear orders", "program": "VASP 6.6.1", "values": {"magnetic order": "ferrimagnetic"}, "volume_above_measured_percent": 8.6, "notes_on_the_results": {"notes": ["Its relaxed structure has space group P-1."]}}, {"method": "vdW-DF3-opt2, among collinear orders", "program": "VASP 6.6.1", "values": {"magnetic order": "antiferromagnetic"}, "volume_above_measured_percent": -3.3}], "meta-GGAs": [{"method": "LAK, among collinear orders", "program": "VASP 6.6.1", "values": {"magnetic order": "antiferromagnetic"}, "volume_above_measured_percent": 1.9}, {"method": "MS2, among collinear orders", "program": "VASP 6.6.1", "values": {"magnetic order": "none"}, "volume_above_measured_percent": -14.3}, {"method": "r²SCAN+D3, among collinear orders", "program": "our DFT code", "caution": "Some of these results are doubtful; see the notes after them.", "values": {"magnetic order": "antiferromagnetic"}, "volume_above_measured_percent": -0.9, "vCPU_hours": 15, "longest_run": "Our DFT code, r²SCAN+D3 relaxation (28 atoms, 72 k-points, spin-polarised, 25 steps): 17 min on 16 vCPUs (Intel Xeon)"}, {"method": "r²SCAN+D4, among collinear orders", "program": "our DFT code", "values": {"magnetic order": "antiferromagnetic"}, "volume_above_measured_percent": -2.0, "vCPU_hours": 13, "longest_run": "Our DFT code, r²SCAN+D4 single point (28 atoms, 120 k-points, spin-polarised): 11 min on 16 vCPUs (Intel Xeon)"}, {"method": "r²SCAN+rVV10, among collinear orders", "program": "our DFT code", "values": {"magnetic order": "antiferromagnetic"}, "volume_above_measured_percent": -2.1, "vCPU_hours": 35, "longest_run": "Our DFT code, r²SCAN+rVV10 relaxation (28 atoms, 72 k-points, spin-polarised, 12 steps): 30 min on 32 vCPUs (AMD EPYC)"}, {"method": "r²SCAN, among collinear orders", "program": "our DFT code", "values": {"magnetic order": "antiferromagnetic"}, "volume_above_measured_percent": -1.1, "vCPU_hours": 15, "longest_run": "Our DFT code, r²SCAN relaxation (28 atoms, 72 k-points, spin-polarised, 9 steps): 9.7 min on 32 vCPUs (AMD EPYC)"}, {"method": "r²SCAN, among collinear orders", "program": "VASP 6.6.1", "values": {"magnetic order": "antiferromagnetic"}, "volume_above_measured_percent": -0.9}], "functionals with a Hubbard U": [{"method": "PBE+U, among collinear orders", "program": "our DFT code", "values": {"magnetic order": "antiferromagnetic"}, "volume_above_measured_percent": 4.6, "vCPU_hours": 5.6, "longest_run": "Our DFT code, PBE+U single point (28 atoms, 36 k-points, spin-polarised): 4.5 min on 4 vCPUs (AMD EPYC)"}, {"method": "r²SCAN+U, among collinear orders", "program": "our DFT code", "values": {"magnetic order": "antiferromagnetic"}, "volume_above_measured_percent": 0.9, "vCPU_hours": 8.0, "longest_run": "Our DFT code, r²SCAN+U relaxation (28 atoms, 36 k-points, spin-polarised, 7 steps): 5.7 min on 16 vCPUs (Intel Xeon)"}], "hybrid functionals": [{"method": "B3LYP, among a few collinear orders from r²SCAN's search", "program": "our DFT code", "values": {"magnetic order": "antiferromagnetic"}, "volume_above_measured_percent": 2.9, "vCPU_hours": 62, "longest_run": "Our DFT code, B3LYP relaxation (28 atoms, 32 k-points, spin-polarised, 7 steps): 53 min on 16 vCPUs (AMD EPYC)"}, {"method": "HSE06+D3, among a few collinear orders from r²SCAN's search", "program": "our DFT code", "caution": "Some of these results are doubtful; see the notes after them.", "values": {"magnetic order": "antiferromagnetic"}, "volume_above_measured_percent": -2.2, "vCPU_hours": 86, "longest_run": "Our DFT code, HSE06+D3 relaxation (28 atoms, 32 k-points, spin-polarised, 6 steps): 71 min on 16 vCPUs (AMD EPYC)"}, {"method": "HSE06, among a few collinear orders from r²SCAN's search", "program": "our DFT code", "values": {"magnetic order": "antiferromagnetic"}, "volume_above_measured_percent": 0.2, "vCPU_hours": 47, "longest_run": "Our DFT code, HSE06 relaxation (28 atoms, 32 k-points, spin-polarised, 6 steps): 39 min on 16 vCPUs (AMD EPYC)"}, {"method": "HSEsol, among a few collinear orders from r²SCAN's search", "program": "our DFT code", "values": {"magnetic order": "antiferromagnetic"}, "volume_above_measured_percent": -2.8, "vCPU_hours": 64, "longest_run": "Our DFT code, HSEsol relaxation (28 atoms, 32 k-points, spin-polarised, 7 steps): 64 min on 16 vCPUs (AMD EPYC)"}, {"method": "PBE0, among a few collinear orders from r²SCAN's search", "program": "our DFT code", "qualified_as": {"magnetic order": "undecided"}, "values": {"magnetic order": "antiferromagnetic"}, "volume_above_measured_percent": 0.2, "vCPU_hours": 72, "longest_run": "Our DFT code, PBE0 single point (28 atoms, 32 k-points, spin-polarised): 65 min on 16 vCPUs (Intel Xeon)"}, {"method": "r²SCAN0, among a few collinear orders from r²SCAN's search", "program": "our DFT code", "values": {"magnetic order": "antiferromagnetic"}, "volume_above_measured_percent": -1.4, "vCPU_hours": 64, "longest_run": "Our DFT code, r²SCAN0 relaxation (28 atoms, 32 k-points, spin-polarised, 5 steps): 49 min on 16 vCPUs (AMD EPYC)"}, {"method": "r²SCANh, among a few collinear orders from r²SCAN's search", "program": "our DFT code", "values": {"magnetic order": "antiferromagnetic"}, "volume_above_measured_percent": -1.1, "vCPU_hours": 38, "longest_run": "Our DFT code, r²SCANh relaxation (28 atoms, 32 k-points, spin-polarised, 4 steps): 19 min on 16 vCPUs (AMD EPYC)"}]}, "without_a_value": [{"methods": ["SCAN in VASP"], "why": "Our set-up doesn't run it."}, {"methods": ["revTPSS in VASP"], "why": "It gave no result. It was stopped before it finished."}, {"methods": ["OFR2 in VASP"], "why": "Our set-up doesn't run it."}], "notes_on_the_results": {"notes_on_several_methods": [{"methods": ["BLYP, among collinear orders", "PBE, among collinear orders", "PBEsol, among collinear orders", "revPBE, among collinear orders", "RPBE, among collinear orders", "optB86b-vdW, among collinear orders", "optB88-vdW, among collinear orders", "PBE+D3, among collinear orders", "rev-vdW-DF2, among collinear orders", "revPBE+D3, among collinear orders", "rVV10, among collinear orders", "vdW-DF-cx, among collinear orders", "vdW-DF3-opt2, among collinear orders"], "note": "Its relaxed structure has space group Pmc2_1."}, {"methods": ["PBE+D3, among collinear orders", "revPBE+D3, among collinear orders", "r²SCAN+D3, among collinear orders", "HSE06+D3, among a few collinear orders from r²SCAN's search"], "note": "D3's coefficients change steeply with this crystal's size, which may have given it a false cell, energy, modulus or magnetic order."}]}}